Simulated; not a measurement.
{"formula": "Er", "space_group": "P6_3/mmc", "property": "stiffness", "units": {"bulk modulus": "GPa", "isotropic shear modulus": "GPa", "isotropic Young's modulus": "GPa"}, "notes": ["Crystals usually soften as they warm, so a modulus that is measured at room temperature tends to lie below the true one at 0 K.", "The starting structure is a measured one from the Crystallography Open Database, with 2 atoms in the primitive cell.", "Our PAW files hold the 4f electrons of Er in the core, as those of a trivalent ion, so its 4f moments and levels are left out unless a method treats that shell by name.", "Each ground state has the lowest of a few collinear magnetic orders, which needn't be the real crystal's.", "A method without structure_from relaxed the crystal itself. Its time sums all of its runs on this crystal, with any search of magnetic orders. A method with structure_from starts from that ground state, whose runs its time leaves out, and so does one with relaxed_again_from, which then relaxes the crystal by its own method. Runs on elements and free atoms, which many crystals share, are mostly left out too. Machines differ, so like runs' times can differ severalfold. K-points are counted before symmetry."], "notes_on_several_methods": [{"methods": ["B3LYP", "HSE06", "r²SCAN0", "r²SCANh"], "note": "A hybrid's shear constants of a metal may be far from converged on this k-mesh, and any instability may be the mesh's. In one test in PBE0, C₁₁ − C₁₂ ran from −29 to +86 GPa over five meshes."}], "caution": "Some of these results are doubtful; see the notes after them.", "measured": [{"quantity": "bulk modulus", "value": 44.4, "source": "quoted by Wikipedia"}, {"quantity": "isotropic shear modulus", "value": 28.2, "conditions": "at room temperature, from the elastic constants, on a single crystal", "source": "assessed by Tromans, International Journal of Research and Reviews in Applied Sciences, 2011", "remark": "In a magnet, the spins and their domains can soften a measured modulus."}, {"quantity": "isotropic Young's modulus", "value": 70, "conditions": "at room temperature, from the elastic constants, on a single crystal", "source": "assessed by Tromans, International Journal of Research and Reviews in Applied Sciences, 2011", "remark": "In a magnet, the spins and their domains can soften a measured modulus."}, {"quantity": "isotropic Poisson's ratio", "value": 0.239, "conditions": "at room temperature, from the elastic constants, on a single crystal", "source": "assessed by Tromans, International Journal of Research and Reviews in Applied Sciences, 2011"}], "calculated": {"learned potentials": [{"method": "PET-OMat, Reuss's bound at 300 K, on a structure that the potential relaxed and DFT didn't", "program": "the learned potential PET-OMat", "relaxed_again_from": "r²SCAN", "calculation": "quasi-harmonic phonons in a learned potential", "values": {"bulk modulus": 37.1}, "details": {"bulk modulus": "and 37.8 at 0 K without vibrations"}, "minus_measured": {"bulk modulus": -7.3}, "vCPU_hours": 0.029, "longest_run": "The learned potential PET-OMat, relaxation, and quasi-harmonic phonons in supercells (2-atom unit cell): 18 s on 4 vCPUs (Intel Xeon)"}], "the local density approximation": [{"method": "LDA", "program": "our DFT code", "structure_from": "LDA", "calculation": "small strains", "values": {"bulk modulus": 47.8, "isotropic shear modulus": 29.3, "isotropic Young's modulus": 73.0, "isotropic Poisson's ratio": 0.245}, "minus_measured": {"bulk modulus": 3.4, "isotropic shear modulus": 1.1, "isotropic Young's modulus": 3.0, "isotropic Poisson's ratio": 0.006}, "vCPU_hours": 0.36, "longest_run": "Our DFT code, LDA relaxation in a fixed cell for the elastic constants (2 atoms, 8,640 k-points, 3 steps): 47 s on 16 vCPUs (AMD EPYC)"}], "GGAs": [{"method": "AM05", "program": "VASP 6.6.1", "structure_from": "AM05", "calculation": "small strains", "values": {"bulk modulus": 45.7, "isotropic shear modulus": 31.1, "isotropic Young's modulus": 76.1, "isotropic Poisson's ratio": 0.223}, "minus_measured": {"bulk modulus": 1.3, "isotropic shear modulus": 2.9, "isotropic Young's modulus": 6.1, "isotropic Poisson's ratio": -0.016}}, {"method": "BLYP", "program": "our DFT code", "structure_from": "BLYP", "calculation": "small strains", "values": {"bulk modulus": 42.6, "isotropic shear modulus": 27.0, "isotropic Young's modulus": 67.0, "isotropic Poisson's ratio": 0.238}, "minus_measured": {"bulk modulus": -1.8, "isotropic shear modulus": -1.2, "isotropic Young's modulus": -3.0, "isotropic Poisson's ratio": -0.001}, "vCPU_hours": 0.21, "longest_run": "Our DFT code, BLYP relaxation in a fixed cell for the elastic constants (2 atoms, 7,935 k-points, 3 steps): 24 s on 16 vCPUs (Intel Xeon)"}, {"method": "PBE", "program": "our DFT code", "structure_from": "PBE", "calculation": "small strains", "values": {"bulk modulus": 44.4, "isotropic shear modulus": 29.8, "isotropic Young's modulus": 73.1, "isotropic Poisson's ratio": 0.226}, "minus_measured": {"bulk modulus": 0.0, "isotropic shear modulus": 1.6, "isotropic Young's modulus": 3.1, "isotropic Poisson's ratio": -0.013}, "vCPU_hours": 0.21, "longest_run": "Our DFT code, PBE relaxation in a fixed cell for the elastic constants (2 atoms, 7,935 k-points, 3 steps): 24 s on 16 vCPUs (Intel Xeon)"}, {"method": "PBEsol", "program": "our DFT code", "structure_from": "PBEsol", "calculation": "small strains", "values": {"bulk modulus": 46.2, "isotropic shear modulus": 30.8, "isotropic Young's modulus": 75.6, "isotropic Poisson's ratio": 0.227}, "minus_measured": {"bulk modulus": 1.8, "isotropic shear modulus": 2.6, "isotropic Young's modulus": 5.6, "isotropic Poisson's ratio": -0.012}, "vCPU_hours": 0.24, "longest_run": "Our DFT code, PBEsol relaxation in a fixed cell for the elastic constants (2 atoms, 7,935 k-points, 3 steps): 43 s on 16 vCPUs (Intel Xeon)"}, {"method": "revPBE", "program": "our DFT code", "structure_from": "revPBE", "calculation": "small strains", "values": {"bulk modulus": 42.1, "isotropic shear modulus": 28.7, "isotropic Young's modulus": 70.2, "isotropic Poisson's ratio": 0.222}, "minus_measured": {"bulk modulus": -2.3, "isotropic shear modulus": 0.5, "isotropic Young's modulus": 0.2, "isotropic Poisson's ratio": -0.017}, "vCPU_hours": 0.17, "longest_run": "Our DFT code, revPBE relaxation in a fixed cell for the elastic constants (2 atoms, 7,935 k-points, 3 steps): 23 s on 16 vCPUs (AMD EPYC)"}, {"method": "RPBE", "program": "our DFT code", "structure_from": "RPBE", "calculation": "small strains", "values": {"bulk modulus": 41.3, "isotropic shear modulus": 28.3, "isotropic Young's modulus": 69.1, "isotropic Poisson's ratio": 0.221}, "minus_measured": {"bulk modulus": -3.1, "isotropic shear modulus": 0.1, "isotropic Young's modulus": -0.9, "isotropic Poisson's ratio": -0.018}, "vCPU_hours": 0.17, "longest_run": "Our DFT code, RPBE relaxation in a fixed cell for the elastic constants (2 atoms, 7,935 k-points, 3 steps): 20 s on 16 vCPUs (AMD EPYC)"}], "GGAs with dispersion forces": [{"method": "BEEF-vdW", "program": "VASP 6.6.1", "structure_from": "BEEF-vdW", "calculation": "small strains", "values": {"bulk modulus": 46.7, "isotropic shear modulus": 30.2, "isotropic Young's modulus": 74.5, "isotropic Poisson's ratio": 0.234}, "minus_measured": {"bulk modulus": 2.3, "isotropic shear modulus": 2.0, "isotropic Young's modulus": 4.5, "isotropic Poisson's ratio": -0.005}}, {"method": "optB86b-vdW", "program": "VASP 6.6.1", "structure_from": "optB86b-vdW", "calculation": "small strains", "values": {"bulk modulus": 46.7, "isotropic shear modulus": 30.3, "isotropic Young's modulus": 74.7, "isotropic Poisson's ratio": 0.233}, "minus_measured": {"bulk modulus": 2.3, "isotropic shear modulus": 2.1, "isotropic Young's modulus": 4.7, "isotropic Poisson's ratio": -0.006}}, {"method": "optB88-vdW", "program": "VASP 6.6.1", "structure_from": "optB88-vdW", "calculation": "small strains", "values": {"bulk modulus": 46.4, "isotropic shear modulus": 29.2, "isotropic Young's modulus": 72.4, "isotropic Poisson's ratio": 0.24}, "minus_measured": {"bulk modulus": 2.0, "isotropic shear modulus": 1.0, "isotropic Young's modulus": 2.4, "isotropic Poisson's ratio": 0.001}}, {"method": "PBE+D3", "program": "our DFT code", "structure_from": "PBE+D3", "calculation": "small strains", "values": {"bulk modulus": 46.1, "isotropic shear modulus": 31.3, "isotropic Young's modulus": 76.5, "isotropic Poisson's ratio": 0.223}, "minus_measured": {"bulk modulus": 1.7, "isotropic shear modulus": 3.1, "isotropic Young's modulus": 6.5, "isotropic Poisson's ratio": -0.016}, "vCPU_hours": 0.21, "longest_run": "Our DFT code, PBE+D3 relaxation in a fixed cell for the elastic constants (2 atoms, 7,935 k-points, 3 steps): 34 s on 16 vCPUs (Intel Xeon)"}, {"method": "rev-vdW-DF2", "program": "VASP 6.6.1", "structure_from": "rev-vdW-DF2", "calculation": "small strains", "values": {"bulk modulus": 46.4, "isotropic shear modulus": 30.1, "isotropic Young's modulus": 74.2, "isotropic Poisson's ratio": 0.233}, "minus_measured": {"bulk modulus": 2.0, "isotropic shear modulus": 1.9, "isotropic Young's modulus": 4.2, "isotropic Poisson's ratio": -0.006}}, {"method": "revPBE+D3", "program": "our DFT code", "structure_from": "revPBE+D3", "calculation": "small strains", "values": {"bulk modulus": 45.4, "isotropic shear modulus": 31.9, "isotropic Young's modulus": 77.5, "isotropic Poisson's ratio": 0.216}, "minus_measured": {"bulk modulus": 1.0, "isotropic shear modulus": 3.7, "isotropic Young's modulus": 7.5, "isotropic Poisson's ratio": -0.023}, "vCPU_hours": 0.23, "longest_run": "Our DFT code, revPBE+D3 relaxation in a fixed cell for the elastic constants (2 atoms, 7,935 k-points, 3 steps): 39 s on 16 vCPUs (AMD EPYC)"}, {"method": "rVV10", "program": "VASP 6.6.1", "structure_from": "rVV10", "calculation": "small strains", "values": {"bulk modulus": 47.3, "isotropic shear modulus": 29.9, "isotropic Young's modulus": 74.0, "isotropic Poisson's ratio": 0.239}, "minus_measured": {"bulk modulus": 2.9, "isotropic shear modulus": 1.7, "isotropic Young's modulus": 4.0, "isotropic Poisson's ratio": 0.0}}, {"method": "vdW-DF-cx", "program": "VASP 6.6.1", "structure_from": "vdW-DF-cx", "calculation": "small strains", "values": {"bulk modulus": 46.5, "isotropic shear modulus": 30.6, "isotropic Young's modulus": 75.3, "isotropic Poisson's ratio": 0.23}, "minus_measured": {"bulk modulus": 2.1, "isotropic shear modulus": 2.4, "isotropic Young's modulus": 5.3, "isotropic Poisson's ratio": -0.009}}, {"method": "vdW-DF2", "program": "VASP 6.6.1", "structure_from": "vdW-DF2", "calculation": "small strains", "values": {"bulk modulus": 44.8, "isotropic shear modulus": 27.4, "isotropic Young's modulus": 68.3, "isotropic Poisson's ratio": 0.246}, "minus_measured": {"bulk modulus": 0.4, "isotropic shear modulus": -0.8, "isotropic Young's modulus": -1.7, "isotropic Poisson's ratio": 0.007}}, {"method": "vdW-DF3-opt2", "program": "VASP 6.6.1", "structure_from": "vdW-DF3-opt2", "calculation": "small strains", "values": {"bulk modulus": 46.5, "isotropic shear modulus": 30.0, "isotropic Young's modulus": 74.1, "isotropic Poisson's ratio": 0.235}, "minus_measured": {"bulk modulus": 2.1, "isotropic shear modulus": 1.8, "isotropic Young's modulus": 4.1, "isotropic Poisson's ratio": -0.004}}], "meta-GGAs": [{"method": "LAK", "program": "VASP 6.6.1", "structure_from": "LAK", "calculation": "small strains", "magnetic_order_of_its_ground_state": "ferromagnetic", "values": {"bulk modulus": 46.5, "isotropic shear modulus": 32.8, "isotropic Young's modulus": 79.6, "isotropic Poisson's ratio": 0.215}, "minus_measured": {"bulk modulus": 2.1, "isotropic shear modulus": 4.6, "isotropic Young's modulus": 9.6, "isotropic Poisson's ratio": -0.024}}, {"method": "MS2", "program": "VASP 6.6.1", "structure_from": "MS2", "calculation": "small strains", "values": {"bulk modulus": 46.6, "isotropic shear modulus": 32.0, "isotropic Young's modulus": 78.2, "isotropic Poisson's ratio": 0.22}, "minus_measured": {"bulk modulus": 2.2, "isotropic shear modulus": 3.8, "isotropic Young's modulus": 8.2, "isotropic Poisson's ratio": -0.019}}, {"method": "OFR2", "program": "VASP 6.6.1", "structure_from": "OFR2", "calculation": "small strains", "values": {"bulk modulus": 46.7, "isotropic shear modulus": 31.8, "isotropic Young's modulus": 77.8, "isotropic Poisson's ratio": 0.223}, "minus_measured": {"bulk modulus": 2.3, "isotropic shear modulus": 3.6, "isotropic Young's modulus": 7.8, "isotropic Poisson's ratio": -0.016}}, {"method": "revTPSS", "program": "VASP 6.6.1", "structure_from": "revTPSS", "calculation": "small strains", "values": {"bulk modulus": 46.5, "isotropic shear modulus": 31.9, "isotropic Young's modulus": 77.8, "isotropic Poisson's ratio": 0.221}, "minus_measured": {"bulk modulus": 2.1, "isotropic shear modulus": 3.7, "isotropic Young's modulus": 7.8, "isotropic Poisson's ratio": -0.018}}, {"method": "r²SCAN", "program": "VASP 6.6.1", "structure_from": "r²SCAN", "calculation": "small strains", "magnetic_order_of_its_ground_state": "ferromagnetic", "values": {"bulk modulus": 44.8, "isotropic shear modulus": 32.0, "isotropic Young's modulus": 77.5, "isotropic Poisson's ratio": 0.212}, "minus_measured": {"bulk modulus": 0.4, "isotropic shear modulus": 3.8, "isotropic Young's modulus": 7.5, "isotropic Poisson's ratio": -0.027}}, {"method": "r²SCAN+D3", "program": "our DFT code", "structure_from": "r²SCAN+D3", "calculation": "small strains", "magnetic_order_of_its_ground_state": "ferromagnetic", "values": {"bulk modulus": 45.4, "isotropic shear modulus": 32.7, "isotropic Young's modulus": 79.1, "isotropic Poisson's ratio": 0.21}, "minus_measured": {"bulk modulus": 1.0, "isotropic shear modulus": 4.5, "isotropic Young's modulus": 9.1, "isotropic Poisson's ratio": -0.029}, "vCPU_hours": 0.8, "longest_run": "Our DFT code, r²SCAN+D3 relaxation in a fixed cell for the elastic constants (2 atoms, 7,935 k-points, spin-polarised, 3 steps): 87 s on 16 vCPUs (AMD EPYC)"}, {"method": "r²SCAN+rVV10", "program": "our DFT code", "structure_from": "r²SCAN+rVV10", "calculation": "small strains", "magnetic_order_of_its_ground_state": "ferromagnetic", "values": {"bulk modulus": 45.5, "isotropic shear modulus": 32.6, "isotropic Young's modulus": 79.0, "isotropic Poisson's ratio": 0.211}, "minus_measured": {"bulk modulus": 1.1, "isotropic shear modulus": 4.4, "isotropic Young's modulus": 9.0, "isotropic Poisson's ratio": -0.028}, "vCPU_hours": 0.89, "longest_run": "Our DFT code, r²SCAN+rVV10 relaxation in a fixed cell for the elastic constants (2 atoms, 7,935 k-points, spin-polarised, 3 steps): 93 s on 16 vCPUs (AMD EPYC)"}], "hybrid functionals": [{"method": "B3LYP", "program": "our DFT code", "structure_from": "B3LYP", "calculation": "small strains in a hybrid", "magnetic_order_of_its_ground_state": "ferrimagnetic", "qualified_as": {"isotropic shear modulus": "perhaps far from converged in the k-mesh", "isotropic Young's modulus": "perhaps far from converged in the k-mesh", "isotropic Poisson's ratio": "perhaps far from converged in the k-mesh"}, "notes": ["With unscreened exchange a metal's shear constants may be further off.", "Those differ slightly, which adds to the error of any difference between the runs, and can by itself fail a check."], "caution": "Some of these results are doubtful; see the notes after them.", "values": {"bulk modulus": 42.6, "isotropic shear modulus": 27.9, "isotropic Young's modulus": 68.7, "isotropic Poisson's ratio": 0.231}, "minus_measured": {"bulk modulus": -1.8}, "vCPU_hours": 104, "longest_run": "Our DFT code, B3LYP single point for the elastic constants, unfinished (4 atoms, 432 k-points, spin-polarised): 5.0 h on 16 vCPUs (AMD EPYC)", "notes_on_the_results": {"notes": ["Our DFT code strained the relaxed crystal in B3LYP. Its largest moment is 0.21 μB. Its stresses are corrected for a coarse k-mesh by runs of r²SCAN."]}}, {"method": "r²SCAN0", "program": "our DFT code", "structure_from": "r²SCAN0", "calculation": "small strains in a hybrid", "magnetic_order_of_its_ground_state": "ferromagnetic, undecided", "qualified_as": {"isotropic shear modulus": "perhaps far from converged in the k-mesh", "isotropic Young's modulus": "perhaps far from converged in the k-mesh", "isotropic Poisson's ratio": "perhaps far from converged in the k-mesh"}, "notes": ["With unscreened exchange a metal's shear constants may be further off.", "Those differ slightly, which adds to the error of any difference between the runs, and can by itself fail a check."], "caution": "Some of these results are doubtful; see the notes after them.", "values": {"bulk modulus": 47.6, "isotropic shear modulus": 39.0, "isotropic Young's modulus": 92.0, "isotropic Poisson's ratio": 0.178}, "minus_measured": {"bulk modulus": 3.2}, "vCPU_hours": 93, "longest_run": "Our DFT code, r²SCAN0 single point for the elastic constants, unfinished (2 atoms, 1,176 k-points, spin-polarised): 5.0 h on 16 vCPUs (Intel Xeon)", "notes_on_the_results": {"notes": ["Our DFT code strained the relaxed crystal in r²SCAN0. Its largest moment is 0.42 μB. Its stresses are corrected for a coarse k-mesh by runs of r²SCAN."]}}, {"method": "r²SCANh", "program": "our DFT code", "structure_from": "r²SCANh", "calculation": "small strains in a hybrid", "magnetic_order_of_its_ground_state": "ferromagnetic, undecided", "qualified_as": {"isotropic shear modulus": "perhaps far from converged in the k-mesh", "isotropic Young's modulus": "perhaps far from converged in the k-mesh", "isotropic Poisson's ratio": "perhaps far from converged in the k-mesh"}, "notes": ["With unscreened exchange a metal's shear constants may be further off.", "Those differ slightly, which adds to the error of any difference between the runs, and can by itself fail a check."], "caution": "Some of these results are doubtful; see the notes after them.", "values": {"bulk modulus": 45.4, "isotropic shear modulus": 35.3, "isotropic Young's modulus": 84.1, "isotropic Poisson's ratio": 0.191}, "minus_measured": {"bulk modulus": 1.0}, "vCPU_hours": 89, "longest_run": "Our DFT code, r²SCANh single point for the elastic constants, unfinished (2 atoms, 1,176 k-points, spin-polarised): 5.0 h on 16 vCPUs (AMD EPYC)", "notes_on_the_results": {"notes": ["Our DFT code strained the relaxed crystal in r²SCANh. Its largest moment is 0.40 μB. Its stresses are corrected for a coarse k-mesh by runs of r²SCAN."]}}]}, "without_a_value": [{"methods": ["AFQMC on the volume, on r²SCAN in our DFT code"], "why": "Our set-up doesn't run it: AFQMC isn't set up for Er, for want of an atomic dataset with which its Hartree–Fock and RPA parts are known to be sound."}, {"methods": ["small strains in HSE06, on HSE06+D3 in our DFT code"], "why": "It ran, and gave no value of this that we count. Its report says: There are no reliable elastic constants in HSE06+D3. The change in r²SCAN's energies between the two k-meshes doesn't fit a stress that is linear in the strain, so it can't correct for the coarse k-mesh."}, {"methods": ["quasi-harmonic phonons in a learned potential (potential: PET-MAD), on r²SCAN in our DFT code"]}, {"methods": ["quasi-harmonic phonons in a learned potential (potential: PET-OMAD), on r²SCAN in our DFT code"]}, {"methods": ["small strains in a hybrid, on HSEsol in our DFT code"], "why": "It ran, and gave no value of this that we count. Its report says: There are no reliable elastic constants in HSEsol. The change in r²SCAN's energies between the two k-meshes doesn't fit a stress that is linear in the strain, so it can't correct for the coarse k-mesh."}, {"methods": ["small strains in a hybrid, on PBE0 in our DFT code"], "why": "Our set-up doesn't run it: It has no ground state to start from. The electrons lost their state as the crystal relaxed in PBE0."}, {"methods": ["small strains, on SCAN in VASP"], "why": "It ran, and gave no value of this that we count. Its report says: Stiffness: no reliable result. A strained cell lies 1.1 meV per atom higher than it would if its stress were linear in the strain, so the stresses give no reliable elastic constants. That can happen where a strain lets an open shell's orbitals or spins settle into another state, or where the crystal is near an instability."}, {"methods": ["the RPA on the bulk modulus, on r²SCAN in our DFT code"], "why": "It ran, and gave no value of this that we count. Its report says: This result is too unsure to count as a result, since its error is over 15% of the modulus."}], "notes_on_the_results": {"notes_on_several_methods": [{"methods": ["B3LYP", "HSE06", "r²SCAN0", "r²SCANh"], "note": "r²SCAN has next to no gap there, so that correction is rough."}]}}